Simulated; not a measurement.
{"formula": "Mn5Si3", "space_group": "P6_3/mcm", "property": "magnetic order and moments", "units": {"spin moment of Mn": "μB"}, "notes": ["A real order can be non-collinear, or repeat over a longer distance than any of the few arrangements that are calculated.", "An ordered moment that is measured by neutrons includes the orbital part, and in an antiferromagnet is lowered by zero-point fluctuations of the spins, while a calculated one is the spin within a sphere.", "An atom's calculated moment is the spin within a sphere whose radius is about 0.4 of its shortest bond. That isn't what is measured: in an ionic crystal it leaves out part of the ion's spin, a tenth in one test. So no difference from a measured moment is worked out.", "A calculated order is given here only by its sort, so an antiferromagnetic one may have another pattern than the measured one.", "The measured volume is a single paper's, mostly at room temperature, and other papers' can differ from it by 1 or 2%.", "A ground state's magnetic order is among collinear orders.", "A ground state's spin moment of Mn is of the spin within an atomic sphere.", "A hybrid's magnetic order is among a few collinear orders from r²SCAN's search.", "The starting structure is a measured one from the Crystallography Open Database, with 16 atoms in the primitive cell.", "Each ground state has the lowest of a few collinear magnetic orders, which needn't be the real crystal's.", "A method without structure_from relaxed the crystal itself. Its time sums all of its runs on this crystal, with any search of magnetic orders. A method with structure_from starts from that ground state, whose runs its time leaves out, and so does one with relaxed_again_from, which then relaxes the crystal by its own method. Runs on elements and free atoms, which many crystals share, are mostly left out too. Machines differ, so like runs' times can differ severalfold. K-points are counted before symmetry."], "measured": [{"quantity": "magnetic order", "value": "antiferromagnetic", "conditions": "non-collinear, on a bulk sample, at low temperature", "source": "quoted by Kang et al., arXiv:2403.14215, 2024"}, {"quantity": "ordered moment of Mn", "value": 2.3, "conditions": "the largest of the sites' moments", "source": "quoted by dos Santos et al., arXiv:2011.05455, 2020"}], "calculated": {"the local density approximation": [{"method": "LDA", "program": "our DFT code", "values": {"magnetic order": "none", "spin moment of Mn": 0.0}, "volume_above_measured_percent": -14.8, "vCPU_hours": 1.1, "longest_run": "Our DFT code, LDA single point (16 atoms, 200 k-points, spin-polarised, light settings): 51 s on 4 vCPUs (Intel Xeon)"}], "GGAs": [{"method": "AM05", "program": "VASP 6.6.1", "qualified_as": {"magnetic order": "undecided"}, "values": {"magnetic order": "ferrimagnetic", "spin moment of Mn": 1.07}, "volume_above_measured_percent": -12.2}, {"method": "BLYP", "program": "our DFT code", "values": {"magnetic order": "ferromagnetic", "spin moment of Mn": 2.74}, "volume_above_measured_percent": 4.0, "vCPU_hours": 1.5, "longest_run": "Our DFT code, BLYP single point (16 atoms, 490 k-points, spin-polarised): 54 s on 4 vCPUs (Intel Xeon)"}, {"method": "PBE", "program": "VASP 6.6.1", "qualified_as": {"magnetic order": "undecided"}, "values": {"magnetic order": "ferrimagnetic", "spin moment of Mn": 2.62}, "volume_above_measured_percent": -7.3}, {"method": "PBE", "program": "our DFT code", "values": {"magnetic order": "antiferromagnetic", "spin moment of Mn": 2.65}, "volume_above_measured_percent": -7.2, "vCPU_hours": 15, "longest_run": "Our DFT code, PBE single point, with its SCF unconverged (16 atoms, 216 k-points, spin-polarised, light settings): 9.6 min on 4 vCPUs (Intel Xeon)"}, {"method": "PBEsol", "program": "our DFT code", "qualified_as": {"magnetic order": "undecided"}, "values": {"magnetic order": "antiferromagnetic", "spin moment of Mn": 1.8}, "volume_above_measured_percent": -11.3, "vCPU_hours": 9.0, "longest_run": "Our DFT code, PBEsol single point (32 atoms, 144 k-points, spin-polarised, light settings): 6.1 min on 16 vCPUs (Intel Xeon)"}, {"method": "PBEsol", "program": "VASP 6.6.1", "qualified_as": {"magnetic order": "undecided"}, "values": {"magnetic order": "antiferromagnetic", "spin moment of Mn": 1.75}, "volume_above_measured_percent": -11.2}, {"method": "revPBE", "program": "our DFT code", "values": {"magnetic order": "ferromagnetic", "spin moment of Mn": 2.81}, "volume_above_measured_percent": 1.3, "vCPU_hours": 24, "longest_run": "Our DFT code, revPBE single point (32 atoms, 144 k-points, spin-polarised, light settings): 38 min on 32 vCPUs (Intel Xeon)"}, {"method": "RPBE", "program": "our DFT code", "values": {"magnetic order": "ferromagnetic", "spin moment of Mn": 2.85}, "volume_above_measured_percent": 2.2, "vCPU_hours": 2.0, "longest_run": "Our DFT code, RPBE single point (16 atoms, 200 k-points, spin-polarised, light settings): 3.6 min on 16 vCPUs (AMD EPYC)"}], "GGAs with dispersion forces": [{"method": "BEEF-vdW", "program": "VASP 6.6.1", "values": {"magnetic order": "ferromagnetic", "spin moment of Mn": 2.86}, "volume_above_measured_percent": 0.3}, {"method": "optB86b-vdW", "program": "VASP 6.6.1", "values": {"magnetic order": "ferrimagnetic", "spin moment of Mn": 2.44}, "volume_above_measured_percent": -9.0}, {"method": "optB88-vdW", "program": "VASP 6.6.1", "caution": "Some of these results are doubtful; see the notes after them.", "values": {"magnetic order": "antiferromagnetic", "spin moment of Mn": 2.61}, "volume_above_measured_percent": -7.2, "notes_on_the_results": {"notes": ["This order opposes as many of the nearest spins as it can, but they form triangles, whose three spins can't all be opposed. So a non-collinear order, which this search leaves out, may be lower."]}}, {"method": "PBE+D3", "program": "our DFT code", "qualified_as": {"magnetic order": "undecided"}, "values": {"magnetic order": "antiferromagnetic", "spin moment of Mn": 2.34}, "volume_above_measured_percent": -10.3, "vCPU_hours": 9.6, "longest_run": "Our DFT code, PBE+D3 single point (32 atoms, 144 k-points, spin-polarised, light settings): 9.3 min on 32 vCPUs (Intel Xeon)"}, {"method": "rev-vdW-DF2", "program": "VASP 6.6.1", "values": {"magnetic order": "ferrimagnetic", "spin moment of Mn": 2.36}, "volume_above_measured_percent": -8.9}, {"method": "revPBE+D3", "program": "our DFT code", "qualified_as": {"magnetic order": "undecided"}, "values": {"magnetic order": "antiferromagnetic", "spin moment of Mn": 1.71}, "volume_above_measured_percent": -11.5, "vCPU_hours": 19, "longest_run": "Our DFT code, revPBE+D3 relaxation (16 atoms, 288 k-points, spin-polarised, 10 steps): 14 min on 16 vCPUs (AMD EPYC)"}, {"method": "rVV10", "program": "VASP 6.6.1", "qualified_as": {"magnetic order": "undecided"}, "caution": "Some of these results are doubtful; see the notes after them.", "values": {"magnetic order": "antiferromagnetic", "spin moment of Mn": 2.34}, "volume_above_measured_percent": -6.8, "notes_on_the_results": {"notes": ["By our own fit to the orders' energies, the couplings compete. So a non-collinear order, which this search leaves out, may be lower."]}}, {"method": "vdW-DF-cx", "program": "VASP 6.6.1", "values": {"magnetic order": "ferrimagnetic", "spin moment of Mn": 2.29}, "volume_above_measured_percent": -10.0}, {"method": "vdW-DF2", "program": "VASP 6.6.1", "values": {"magnetic order": "ferromagnetic", "spin moment of Mn": 2.73}, "volume_above_measured_percent": 4.7}, {"method": "vdW-DF3-opt2", "program": "VASP 6.6.1", "values": {"magnetic order": "ferrimagnetic", "spin moment of Mn": 2.29}, "volume_above_measured_percent": -9.3}], "meta-GGAs": [{"method": "LAK", "program": "VASP 6.6.1", "values": {"magnetic order": "ferromagnetic", "spin moment of Mn": 3.43}, "volume_above_measured_percent": 6.5}, {"method": "MS2", "program": "VASP 6.6.1", "qualified_as": {"magnetic order": "undecided"}, "notes": ["In our tests on magnetic metals, MS2's runs in VASP on one structure settled in states up to 0.17 eV per atom apart."], "values": {"magnetic order": "ferrimagnetic", "spin moment of Mn": 3.14}, "volume_above_measured_percent": -5.8}, {"method": "OFR2", "program": "VASP 6.6.1", "values": {"magnetic order": "ferromagnetic", "spin moment of Mn": 2.83}, "volume_above_measured_percent": -3.4}, {"method": "r²SCAN", "program": "our DFT code", "notes": ["In our tests r²SCAN made most magnetic metals' net moments too large, a few by over half. A weak moment can be several times too large, and even a large one may not be real."], "values": {"magnetic order": "ferromagnetic", "spin moment of Mn": 3.25}, "volume_above_measured_percent": 1.6, "vCPU_hours": 3.3, "longest_run": "Our DFT code, r²SCAN single point, with its SCF unconverged (16 atoms, 200 k-points, spin-polarised, light settings): 5.4 min on 4 vCPUs (AMD EPYC)"}, {"method": "r²SCAN", "program": "VASP 6.6.1", "notes": ["In our tests r²SCAN made most magnetic metals' net moments too large, a few by over half. A weak moment can be several times too large, and even a large one may not be real."], "values": {"magnetic order": "ferromagnetic", "spin moment of Mn": 3.25}, "volume_above_measured_percent": 1.6}, {"method": "r²SCAN", "program": "ABINIT 10.8.3", "notes": ["In our tests r²SCAN made most magnetic metals' net moments too large, a few by over half. A weak moment can be several times too large, and even a large one may not be real."], "values": {"magnetic order": "ferromagnetic", "spin moment of Mn": 3.25}, "volume_above_measured_percent": 1.7}, {"method": "r²SCAN+D3", "program": "our DFT code", "notes": ["In our tests, without D3, r²SCAN made most magnetic metals' net moments too large, a few by over half. A weak moment can be several times too large, and even a large one may not be real."], "values": {"magnetic order": "ferromagnetic", "spin moment of Mn": 3.22}, "volume_above_measured_percent": 0.1, "vCPU_hours": 2.7, "longest_run": "Our DFT code, r²SCAN+D3 relaxation (32 atoms, 96 k-points, spin-polarised, 7 steps): 2.4 min on 16 vCPUs (Intel Xeon)"}, {"method": "r²SCAN+D4", "program": "our DFT code", "notes": ["In our tests, without D4, r²SCAN made most magnetic metals' net moments too large, a few by over half. A weak moment can be several times too large, and even a large one may not be real."], "values": {"magnetic order": "ferromagnetic", "spin moment of Mn": 3.23}, "volume_above_measured_percent": 0.6, "vCPU_hours": 2.8, "longest_run": "Our DFT code, r²SCAN+D4 single point, with its SCF unconverged (16 atoms, 200 k-points, spin-polarised, light settings): 5.2 min on 4 vCPUs (AMD EPYC)"}, {"method": "r²SCAN+rVV10", "program": "our DFT code", "notes": ["In our tests, without rVV10, r²SCAN made most magnetic metals' net moments too large, a few by over half. A weak moment can be several times too large, and even a large one may not be real."], "values": {"magnetic order": "ferromagnetic", "spin moment of Mn": 3.24}, "volume_above_measured_percent": 0.8, "vCPU_hours": 2.8, "H100_GPU_hours": 0.0024, "longest_run": "Our DFT code, r²SCAN+rVV10 single point, with its SCF unconverged (16 atoms, 200 k-points, spin-polarised, light settings): 9.1 min on 4 vCPUs (Intel Xeon Platinum 8488C)"}, {"method": "SCAN", "program": "VASP 6.6.1", "values": {"magnetic order": "ferromagnetic", "spin moment of Mn": 3.21}, "volume_above_measured_percent": 0.5}], "hybrid functionals": [{"method": "B3LYP", "program": "our DFT code", "notes": ["In a magnetic alloy or element, B3LYP has several states of the d orbitals, and one of lower symmetry may lie below this one. In our tests in HSE06 one did in four of eight such metals, by 0.04 to 0.21 eV per atom. Opposed spins can themselves lower the symmetry and reach such a state, so the difference between the two orders may be off by as much."], "values": {"magnetic order": "ferromagnetic", "spin moment of Mn": 3.5}, "volume_above_measured_percent": 9.5, "vCPU_hours": 174, "longest_run": "Our DFT code, B3LYP relaxation (32 atoms, 32 k-points, spin-polarised, 12 steps): 2.9 h on 32 vCPUs (AMD EPYC)"}, {"method": "HSE06", "program": "our DFT code", "qualified_as": {"magnetic order": "undecided"}, "notes": ["In a magnetic alloy or element, HSE06 has several states of the d orbitals, and one of lower symmetry may lie below this one. In our tests in HSE06 one did in four of eight such metals, by 0.04 to 0.21 eV per atom. Opposed spins can themselves lower the symmetry and reach such a state, so the difference between the two orders may be off by as much."], "values": {"magnetic order": "ferromagnetic", "spin moment of Mn": 3.72}, "volume_above_measured_percent": 10.3, "vCPU_hours": 74, "longest_run": "Our DFT code, HSE06 relaxation (32 atoms, 32 k-points, spin-polarised, 8 steps): 75 min on 32 vCPUs (AMD EPYC)"}, {"method": "HSE06+D3", "program": "our DFT code", "notes": ["In a magnetic alloy or element, HSE06+D3 has several states of the d orbitals, and one of lower symmetry may lie below this one. In our tests in HSE06 one did in four of eight such metals, by 0.04 to 0.21 eV per atom. Opposed spins can themselves lower the symmetry and reach such a state, so the difference between the two orders may be off by as much."], "values": {"magnetic order": "ferromagnetic", "spin moment of Mn": 3.54}, "volume_above_measured_percent": 2.6, "vCPU_hours": 13, "H100_GPU_hours": 0.0014, "longest_run": "Our DFT code, HSE06+D3 relaxation (16 atoms, 80 k-points, spin-polarised, 10 steps): 22 min on 16 vCPUs (AMD EPYC)"}, {"method": "HSEsol", "program": "our DFT code", "notes": ["In a magnetic alloy or element, HSEsol has several states of the d orbitals, and one of lower symmetry may lie below this one. In our tests in HSE06 one did in four of eight such metals, by 0.04 to 0.21 eV per atom. Opposed spins can themselves lower the symmetry and reach such a state, so the difference between the two orders may be off by as much."], "values": {"magnetic order": "ferromagnetic", "spin moment of Mn": 3.54}, "volume_above_measured_percent": 3.8, "vCPU_hours": 59, "longest_run": "Our DFT code, HSEsol relaxation (32 atoms, 32 k-points, spin-polarised, 8 steps): 55 min on 32 vCPUs (AMD EPYC)"}, {"method": "PBE0", "program": "our DFT code", "qualified_as": {"magnetic order": "undecided"}, "notes": ["In a magnetic alloy or element, PBE0 has several states of the d orbitals, and one of lower symmetry may lie below this one. In our tests in HSE06 one did in four of eight such metals, by 0.04 to 0.21 eV per atom. Opposed spins can themselves lower the symmetry and reach such a state, so the difference between the two orders may be off by as much."], "values": {"magnetic order": "ferromagnetic", "spin moment of Mn": 3.64}, "volume_above_measured_percent": 7.4, "vCPU_hours": 272, "longest_run": "Our DFT code, PBE0 relaxation (32 atoms, 32 k-points, spin-polarised, 10 steps): 6.3 h on 32 vCPUs (Intel Xeon)"}, {"method": "r²SCAN0", "program": "our DFT code", "notes": ["In a magnetic alloy or element, r²SCAN0 has several states of the d orbitals, and one of lower symmetry may lie below this one. In our tests in HSE06 one did in four of eight such metals, by 0.04 to 0.21 eV per atom. Opposed spins can themselves lower the symmetry and reach such a state, so the difference between the two orders may be off by as much."], "values": {"magnetic order": "antiferromagnetic", "spin moment of Mn": 4.16}, "volume_above_measured_percent": 21.0, "vCPU_hours": 284, "longest_run": "Our DFT code, r²SCAN0 relaxation (32 atoms, 32 k-points, spin-polarised, 19 steps): 6.7 h on 32 vCPUs (Intel Xeon)", "notes_on_the_results": {"notes": ["Its relaxed structure has space group P-1."]}}, {"method": "r²SCANh", "program": "our DFT code", "notes": ["In a magnetic alloy or element, r²SCANh has several states of the d orbitals, and one of lower symmetry may lie below this one. In our tests in HSE06 one did in four of eight such metals, by 0.04 to 0.21 eV per atom. Opposed spins can themselves lower the symmetry and reach such a state, so the difference between the two orders may be off by as much."], "values": {"magnetic order": "ferromagnetic", "spin moment of Mn": 3.5}, "volume_above_measured_percent": 4.6, "vCPU_hours": 101, "longest_run": "Our DFT code, r²SCANh relaxation (32 atoms, 32 k-points, spin-polarised, 10 steps): 2.2 h on 32 vCPUs (Intel Xeon)"}]}, "without_a_value": [{"methods": ["PBE+U in our DFT code"], "why": "Our set-up doesn't run it: PBE+U's Hubbard U and elements' energies were fitted to oxides, and don't hold in an alloy."}, {"methods": ["r²SCAN-L in VASP"], "why": "Our set-up doesn't run it."}]}